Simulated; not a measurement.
{"formula": "TiCr2", "space_group": "P6_3/mmc", "property": "cell", "units": {"volume": "Å³ per atom", "a": "Å", "c": "Å"}, "notes": ["The measured volume is a single paper's, mostly at room temperature, and other papers' can differ from it by 1 or 2%.", "A calculated cell leaves out zero-point and thermal expansion, unless its method names them.", "The starting structure is a measured one from the Crystallography Open Database, with 12 atoms in the primitive cell.", "Each ground state has the lowest of a few collinear magnetic orders, which needn't be the real crystal's.", "A method without structure_from relaxed the crystal itself. Its time sums all of its runs on this crystal, with any search of magnetic orders. A method with structure_from starts from that ground state, whose runs its time leaves out, and so does one with relaxed_again_from, which then relaxes the crystal by its own method. Runs on elements and free atoms, which many crystals share, are mostly left out too. Machines differ, so like runs' times can differ severalfold. K-points are counted before symmetry."], "measured": [{"quantity": "volume", "value": 14.05, "conditions": "at an unlisted temperature", "source": "Dopovidi Akademii Nauk Ukrains'koi RSR, Seriya A: Fiziko-Tekhnichni ta Matematichni Nauki, page 837, 1970; COD 1525361"}, {"quantity": "a", "value": 4.932, "conditions": "at an unlisted temperature", "source": "Dopovidi Akademii Nauk Ukrains'koi RSR, Seriya A: Fiziko-Tekhnichni ta Matematichni Nauki, page 837, 1970; COD 1525361"}, {"quantity": "c", "value": 8.005, "conditions": "at an unlisted temperature", "source": "Dopovidi Akademii Nauk Ukrains'koi RSR, Seriya A: Fiziko-Tekhnichni ta Matematichni Nauki, page 837, 1970; COD 1525361"}], "calculated": {"the local density approximation": [{"method": "LDA", "program": "our DFT code", "values": {"volume": 12.61, "a": 4.782, "c": 7.641}, "minus_measured": {"volume": -1.44, "a": -0.15, "c": -0.364}, "volume_above_measured_percent": -10.3, "magnetic_order": "none", "vCPU_hours": 0.75, "longest_run": "Our DFT code, LDA single point (24 atoms, 160 k-points, spin-polarised, light settings): 37 s on 16 vCPUs (Intel Xeon)"}], "GGAs": [{"method": "AM05", "program": "VASP 6.6.1", "values": {"volume": 12.97, "a": 4.82, "c": 7.738}, "minus_measured": {"volume": -1.08, "a": -0.112, "c": -0.267}, "volume_above_measured_percent": -7.7, "magnetic_order": "none"}, {"method": "BLYP", "program": "our DFT code", "values": {"volume": 13.85, "a": 4.933, "c": 7.883}, "minus_measured": {"volume": -0.2, "a": 0.001, "c": -0.122}, "volume_above_measured_percent": -1.5, "magnetic_order": "none", "vCPU_hours": 0.83, "longest_run": "Our DFT code, BLYP single point (12 atoms, 245 k-points, spin-polarised, light settings): 38 s on 4 vCPUs (AMD EPYC)"}, {"method": "PBE", "program": "our DFT code", "values": {"volume": 13.46, "a": 4.882, "c": 7.827}, "minus_measured": {"volume": -0.59, "a": -0.05, "c": -0.178}, "volume_above_measured_percent": -4.2, "magnetic_order": "none", "vCPU_hours": 0.85, "longest_run": "Our DFT code, PBE single point (24 atoms, 160 k-points, spin-polarised, light settings): 37 s on 16 vCPUs (AMD EPYC)"}, {"method": "PBEsol", "program": "our DFT code", "values": {"volume": 12.99, "a": 4.826, "c": 7.729}, "minus_measured": {"volume": -1.06, "a": -0.106, "c": -0.276}, "volume_above_measured_percent": -7.6, "magnetic_order": "none", "vCPU_hours": 0.91, "longest_run": "Our DFT code, PBEsol single point (24 atoms, 160 k-points, spin-polarised, light settings): 37 s on 16 vCPUs (Intel Xeon)"}, {"method": "revPBE", "program": "our DFT code", "values": {"volume": 13.68, "a": 4.906, "c": 7.873}, "minus_measured": {"volume": -0.37, "a": -0.026, "c": -0.132}, "volume_above_measured_percent": -2.7, "magnetic_order": "none", "vCPU_hours": 0.92, "longest_run": "Our DFT code, revPBE single point (24 atoms, 160 k-points, spin-polarised, light settings): 40 s on 16 vCPUs (Intel Xeon)"}, {"method": "RPBE", "program": "our DFT code", "values": {"volume": 13.76, "a": 4.916, "c": 7.891}, "minus_measured": {"volume": -0.29, "a": -0.016, "c": -0.114}, "volume_above_measured_percent": -2.1, "magnetic_order": "none", "vCPU_hours": 0.78, "longest_run": "Our DFT code, RPBE single point (12 atoms, 245 k-points, spin-polarised, light settings): 42 s on 4 vCPUs (AMD EPYC)"}, {"method": "PBEsol, at 300 K with vibrations, on the crystal relaxed again in that", "program": "Our DFT code; the learned potential PET-OMAD; the learned potential PET-MAD; the learned potential PET-OMat", "relaxed_again_from": "r²SCAN", "calculation": "quasi-harmonic phonons", "notes": ["Learned potentials only chose its wavevectors and screened its stability."], "values": {"volume": 13.08}, "details": {"volume": "and 12.99 without them"}, "minus_measured": {"volume": -0.97}, "vCPU_hours": 3.3, "longest_run": "Our DFT code, PBEsol single point (24 atoms, 98 k-points): 70 s on 16 vCPUs (Intel Xeon)"}], "GGAs with dispersion forces": [{"method": "BEEF-vdW", "program": "VASP 6.6.1", "values": {"volume": 13.5, "a": 4.884, "c": 7.843}, "minus_measured": {"volume": -0.55, "a": -0.048, "c": -0.162}, "volume_above_measured_percent": -3.9, "magnetic_order": "none"}, {"method": "optB86b-vdW", "program": "VASP 6.6.1", "values": {"volume": 13.16, "a": 4.845, "c": 7.77}, "minus_measured": {"volume": -0.89, "a": -0.087, "c": -0.235}, "volume_above_measured_percent": -6.3, "magnetic_order": "none"}, {"method": "optB88-vdW", "program": "VASP 6.6.1", "values": {"volume": 13.32, "a": 4.866, "c": 7.793}, "minus_measured": {"volume": -0.73, "a": -0.066, "c": -0.212}, "volume_above_measured_percent": -5.2, "magnetic_order": "none"}, {"method": "PBE+D3", "program": "our DFT code", "values": {"volume": 13.02, "a": 4.83, "c": 7.736}, "minus_measured": {"volume": -1.03, "a": -0.102, "c": -0.269}, "volume_above_measured_percent": -7.3, "magnetic_order": "none", "vCPU_hours": 1.0, "longest_run": "Our DFT code, PBE+D3 single point (24 atoms, 160 k-points, spin-polarised, light settings): 46 s on 16 vCPUs (Intel Xeon)"}, {"method": "rev-vdW-DF2", "program": "VASP 6.6.1", "values": {"volume": 13.19, "a": 4.848, "c": 7.773}, "minus_measured": {"volume": -0.86, "a": -0.084, "c": -0.232}, "volume_above_measured_percent": -6.2, "magnetic_order": "none"}, {"method": "revPBE+D3", "program": "our DFT code", "values": {"volume": 12.83, "a": 4.806, "c": 7.698}, "minus_measured": {"volume": -1.22, "a": -0.126, "c": -0.307}, "volume_above_measured_percent": -8.7, "magnetic_order": "none", "vCPU_hours": 0.86, "longest_run": "Our DFT code, revPBE+D3 single point (24 atoms, 160 k-points, spin-polarised, light settings): 34 s on 16 vCPUs (AMD EPYC)"}, {"method": "rVV10", "program": "VASP 6.6.1", "values": {"volume": 13.6, "a": 4.895, "c": 7.867}, "minus_measured": {"volume": -0.45, "a": -0.037, "c": -0.138}, "volume_above_measured_percent": -3.2, "magnetic_order": "none"}, {"method": "vdW-DF-cx", "program": "VASP 6.6.1", "values": {"volume": 13.03, "a": 4.829, "c": 7.744}, "minus_measured": {"volume": -1.02, "a": -0.103, "c": -0.261}, "volume_above_measured_percent": -7.3, "magnetic_order": "none"}, {"method": "vdW-DF2", "program": "VASP 6.6.1", "values": {"volume": 14.07, "a": 4.958, "c": 7.932}, "minus_measured": {"volume": 0.02, "a": 0.026, "c": -0.073}, "volume_above_measured_percent": 0.1, "magnetic_order": "none"}, {"method": "vdW-DF3-opt2", "program": "VASP 6.6.1", "values": {"volume": 13.14, "a": 4.843, "c": 7.764}, "minus_measured": {"volume": -0.91, "a": -0.089, "c": -0.241}, "volume_above_measured_percent": -6.5, "magnetic_order": "none"}], "meta-GGAs": [{"method": "LAK", "program": "VASP 6.6.1", "values": {"volume": 15.75, "a": 5.208, "c": 8.047}, "minus_measured": {"volume": 1.7, "a": 0.276, "c": 0.042}, "volume_above_measured_percent": 12.1, "magnetic_order": "antiferromagnetic"}, {"method": "MS2", "program": "VASP 6.6.1", "values": {"volume": 13.17, "a": 4.849, "c": 7.76}, "minus_measured": {"volume": -0.88, "a": -0.083, "c": -0.245}, "volume_above_measured_percent": -6.3, "magnetic_order": "none"}, {"method": "OFR2", "program": "VASP 6.6.1", "values": {"volume": 13.1, "a": 4.832, "c": 7.772}, "minus_measured": {"volume": -0.95, "a": -0.1, "c": -0.233}, "volume_above_measured_percent": -6.8, "magnetic_order": "none"}, {"method": "revTPSS", "program": "VASP 6.6.1", "values": {"volume": 13.11, "a": 4.837, "c": 7.766}, "minus_measured": {"volume": -0.94, "a": -0.095, "c": -0.239}, "volume_above_measured_percent": -6.7, "magnetic_order": "none"}, {"method": "r²SCAN", "program": "our DFT code", "values": {"volume": 13.25, "a": 4.856, "c": 7.784}, "minus_measured": {"volume": -0.8, "a": -0.076, "c": -0.221}, "volume_above_measured_percent": -5.7, "magnetic_order": "none", "vCPU_hours": 5.2, "longest_run": "Our DFT code, r²SCAN single point (12 atoms, 245 k-points, spin-polarised, light settings): 6.4 min on 4 vCPUs (AMD EPYC)"}, {"method": "r²SCAN", "program": "VASP 6.6.1", "values": {"volume": 13.26, "a": 4.853, "c": 7.801}, "minus_measured": {"volume": -0.79, "a": -0.079, "c": -0.204}, "volume_above_measured_percent": -5.6, "magnetic_order": "none"}, {"method": "r²SCAN+D3", "program": "our DFT code", "values": {"volume": 13.05, "a": 4.833, "c": 7.744}, "minus_measured": {"volume": -1.0, "a": -0.099, "c": -0.261}, "volume_above_measured_percent": -7.1, "magnetic_order": "none", "vCPU_hours": 3.6, "longest_run": "Our DFT code, r²SCAN+D3 single point (12 atoms, 245 k-points, spin-polarised, light settings): 2.7 min on 4 vCPUs (AMD EPYC)"}, {"method": "r²SCAN+D4", "program": "our DFT code", "values": {"volume": 13.17, "a": 4.847, "c": 7.768}, "minus_measured": {"volume": -0.88, "a": -0.085, "c": -0.237}, "volume_above_measured_percent": -6.3, "magnetic_order": "none", "vCPU_hours": 3.8, "longest_run": "Our DFT code, r²SCAN+D4 single point (12 atoms, 245 k-points, spin-polarised, light settings): 6.1 min on 4 vCPUs (AMD EPYC)"}, {"method": "r²SCAN+rVV10", "program": "our DFT code", "values": {"volume": 13.15, "a": 4.845, "c": 7.766}, "minus_measured": {"volume": -0.9, "a": -0.087, "c": -0.239}, "volume_above_measured_percent": -6.4, "magnetic_order": "none", "vCPU_hours": 3.9, "longest_run": "Our DFT code, r²SCAN+rVV10 relaxation (24 atoms, 120 k-points, spin-polarised, 8 steps): 2.2 min on 16 vCPUs (Intel Xeon)"}, {"method": "SCAN", "program": "VASP 6.6.1", "values": {"volume": 13.13, "a": 4.84, "c": 7.766}, "minus_measured": {"volume": -0.92, "a": -0.092, "c": -0.239}, "volume_above_measured_percent": -6.6, "magnetic_order": "none"}, {"method": "r²SCAN, at 300 K with vibrations", "program": "Our DFT code; the learned potential PET-OMAD; the learned potential PET-MAD; the learned potential PET-OMat", "structure_from": "r²SCAN", "calculation": "quasi-harmonic phonons", "notes": ["Learned potentials only chose its wavevectors and screened its stability."], "values": {"volume": 13.34}, "details": {"volume": "and 13.25 without them"}, "minus_measured": {"volume": -0.71}, "vCPU_hours": 3.8, "longest_run": "Our DFT code, r²SCAN single point (24 atoms, 96 k-points): 94 s on 16 vCPUs (Intel Xeon)"}], "hybrid functionals": [{"method": "B3LYP", "program": "our DFT code", "values": {"volume": 13.57, "a": 4.908, "c": 7.805}, "minus_measured": {"volume": -0.48, "a": -0.024, "c": -0.2}, "volume_above_measured_percent": -3.4, "magnetic_order": "ferrimagnetic", "vCPU_hours": 16, "longest_run": "Our DFT code, B3LYP single point (12 atoms, 100 k-points, spin-polarised): 22 min on 16 vCPUs (Intel Xeon)"}, {"method": "HSE06", "program": "our DFT code", "values": {"volume": 16.54, "a": 5.498, "c": 7.582}, "minus_measured": {"volume": 2.49, "a": 0.566, "c": -0.423}, "volume_above_measured_percent": 17.7, "magnetic_order": "ferrimagnetic", "vCPU_hours": 14, "longest_run": "Our DFT code, HSE06 relaxation (12 atoms, 100 k-points, spin-polarised, 9 steps): 18 min on 16 vCPUs (Intel Xeon)"}, {"method": "HSE06+D3", "program": "our DFT code", "values": {"volume": 12.81, "a": 4.825, "c": 7.621}, "minus_measured": {"volume": -1.24, "a": -0.107, "c": -0.384}, "volume_above_measured_percent": -8.9, "magnetic_order": "ferrimagnetic", "vCPU_hours": 15, "longest_run": "Our DFT code, HSE06+D3 relaxation (12 atoms, 100 k-points, spin-polarised, 8 steps): 18 min on 16 vCPUs (Intel Xeon)"}, {"method": "HSEsol", "program": "our DFT code", "values": {"volume": 13.0, "a": 4.846, "c": 7.668}, "minus_measured": {"volume": -1.05, "a": -0.086, "c": -0.337}, "volume_above_measured_percent": -7.5, "magnetic_order": "ferrimagnetic", "vCPU_hours": 12, "longest_run": "Our DFT code, HSEsol relaxation (12 atoms, 100 k-points, spin-polarised, 7 steps): 10 min on 16 vCPUs (AMD EPYC)"}, {"method": "PBE0", "program": "our DFT code", "values": {"volume": 13.66, "a": 4.911, "c": 7.849}, "minus_measured": {"volume": -0.39, "a": -0.021, "c": -0.156}, "volume_above_measured_percent": -2.8, "magnetic_order": "ferrimagnetic", "vCPU_hours": 12, "longest_run": "Our DFT code, PBE0 relaxation (12 atoms, 100 k-points, spin-polarised, 7 steps): 12 min on 16 vCPUs (AMD EPYC)"}, {"method": "r²SCAN0", "program": "our DFT code", "values": {"volume": 17.04, "a": 5.529, "c": 7.724}, "minus_measured": {"volume": 2.99, "a": 0.597, "c": -0.281}, "volume_above_measured_percent": 21.2, "magnetic_order": "ferrimagnetic", "vCPU_hours": 39, "longest_run": "Our DFT code, r²SCAN0 relaxation (12 atoms, 75 k-points, spin-polarised, 8 steps): 42 min on 16 vCPUs (Intel Xeon)"}, {"method": "r²SCANh", "program": "our DFT code", "values": {"volume": 13.32, "a": 4.871, "c": 7.778}, "minus_measured": {"volume": -0.73, "a": -0.061, "c": -0.227}, "volume_above_measured_percent": -5.2, "magnetic_order": "ferrimagnetic", "vCPU_hours": 16, "longest_run": "Our DFT code, r²SCANh relaxation (12 atoms, 100 k-points, spin-polarised, 5 steps): 14 min on 16 vCPUs (Intel Xeon)"}]}, "without_a_value": [{"methods": ["PBE+U in our DFT code"], "why": "Our set-up doesn't run it: PBE+U's Hubbard U and elements' energies were fitted to oxides, and don't hold in an alloy."}, {"methods": ["AFQMC on the volume, on r²SCAN in our DFT code"], "why": "Our set-up doesn't run it: As it's set up here, AFQMC walks closed shells at one k-point, so it takes only an insulator without moments, and this crystal isn't one."}]}